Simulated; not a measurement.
{"formula": "VOCl", "space_group": "Pmmn", "property": "cell", "units": {"volume": "Å³ per atom", "a": "Å", "b": "Å", "c": "Å"}, "notes": ["The measured volume is a single paper's, mostly at room temperature, and other papers' can differ from it by 1 or 2%.", "A calculated cell leaves out zero-point and thermal expansion, unless its method names them.", "The starting structure is a measured one from the Crystallography Open Database, with 6 atoms in the primitive cell.", "The ground states with a U are in r²SCAN+U+rVV10 (U = 1 eV on V) and PBE+U (U = 2.4 eV on V).", "Each ground state has the lowest of a few collinear magnetic orders, which needn't be the real crystal's.", "A method without structure_from relaxed the crystal itself. Its time sums all of its runs on this crystal, with any search of magnetic orders. A method with structure_from starts from that ground state, whose runs its time leaves out, and so does one with relaxed_again_from, which then relaxes the crystal by its own method. Runs on elements and free atoms, which many crystals share, are mostly left out too. Machines differ, so like runs' times can differ severalfold. K-points are counted before symmetry."], "notes_on_several_methods": [{"methods": ["BLYP", "PBE", "PBEsol", "revPBE", "RPBE", "BEEF-vdW", "optB86b-vdW", "optB88-vdW", "PBE+D3", "rev-vdW-DF2", "revPBE+D3", "rVV10", "vdW-DF-cx", "vdW-DF3-opt2"], "note": "The ground state's runs didn't search the filling of the open d or f shell, so a state of lower energy, perhaps with a gap, may have been missed."}], "caution": "Some of these results are doubtful; see the notes after them.", "measured": [{"quantity": "volume", "value": 16.45, "conditions": "at an unlisted temperature", "source": "Haase and Brauer, Acta Crystallographica B 31, 2521, 1975; COD 2106692"}, {"quantity": "a", "value": 3.3, "conditions": "at an unlisted temperature", "source": "Haase and Brauer, Acta Crystallographica B 31, 2521, 1975; COD 2106692"}, {"quantity": "b", "value": 3.78, "conditions": "at an unlisted temperature", "source": "Haase and Brauer, Acta Crystallographica B 31, 2521, 1975; COD 2106692"}, {"quantity": "c", "value": 7.91, "conditions": "at an unlisted temperature", "source": "Haase and Brauer, Acta Crystallographica B 31, 2521, 1975; COD 2106692"}], "calculated": {"the local density approximation": [{"method": "LDA", "program": "our DFT code", "values": {"volume": 14.07}, "minus_measured": {"volume": -2.38}, "volume_above_measured_percent": -14.5, "magnetic_order": "none", "vCPU_hours": 2.4, "longest_run": "Our DFT code, LDA relaxation (12 atoms, 216 k-points, spin-polarised, 8 steps): 77 s on 16 vCPUs (Intel Xeon)", "notes_on_the_results": {"notes": ["Its relaxed structure has space group P2_1/m."]}}], "GGAs": [{"method": "BLYP", "program": "our DFT code", "caution": "Some of these results are doubtful; see the notes after them.", "values": {"volume": 29.32}, "minus_measured": {"volume": 12.87}, "volume_above_measured_percent": 78.3, "magnetic_order": "ferromagnetic, undecided", "vCPU_hours": 4.1, "longest_run": "Our DFT code, BLYP relaxation (24 atoms, 60 k-points, spin-polarised, 19 steps): 2.2 min on 16 vCPUs (Intel Xeon)"}, {"method": "PBE", "program": "VASP 6.6.1", "values": {"volume": 18.62, "a": 3.303, "b": 3.766, "c": 8.982}, "minus_measured": {"volume": 2.17, "a": 0.003, "b": -0.014, "c": 1.072}, "volume_above_measured_percent": 13.2, "magnetic_order": "antiferromagnetic, undecided"}, {"method": "PBE", "program": "our DFT code", "values": {"volume": 18.62, "a": 3.303, "b": 3.761, "c": 8.993}, "minus_measured": {"volume": 2.17, "a": 0.003, "b": -0.019, "c": 1.083}, "volume_above_measured_percent": 13.2, "magnetic_order": "antiferromagnetic, undecided", "vCPU_hours": 1.6, "longest_run": "Our DFT code, PBE relaxation (12 atoms, 432 k-points, spin-polarised, 7 steps): 48 s on 16 vCPUs (Intel Xeon)"}, {"method": "PBEsol", "program": "our DFT code", "values": {"volume": 16.08, "a": 3.153, "b": 3.839, "c": 7.973}, "minus_measured": {"volume": -0.37, "a": -0.147, "b": 0.059, "c": 0.063}, "volume_above_measured_percent": -2.2, "magnetic_order": "antiferromagnetic", "vCPU_hours": 1.4, "longest_run": "Our DFT code, PBEsol relaxation (12 atoms, 192 k-points, spin-polarised, 14 steps): 46 s on 16 vCPUs (Intel Xeon)"}, {"method": "PBEsol", "program": "VASP 6.6.1", "values": {"volume": 16.11, "a": 3.155, "b": 3.839, "c": 7.983}, "minus_measured": {"volume": -0.34, "a": -0.145, "b": 0.059, "c": 0.073}, "volume_above_measured_percent": -2.0, "magnetic_order": "antiferromagnetic"}, {"method": "revPBE", "program": "our DFT code", "caution": "Some of these results are doubtful; see the notes after them.", "values": {"volume": 21.84, "a": 3.377, "b": 3.8, "c": 10.21}, "minus_measured": {"volume": 5.39, "a": 0.077, "b": 0.02, "c": 2.3}, "volume_above_measured_percent": 32.8, "magnetic_order": "ferromagnetic, undecided", "vCPU_hours": 1.2, "longest_run": "Our DFT code, revPBE relaxation (24 atoms, 168 k-points, spin-polarised, 8 steps): 95 s on 16 vCPUs (Intel Xeon)"}, {"method": "RPBE", "program": "our DFT code", "caution": "Some of these results are doubtful; see the notes after them.", "values": {"volume": 20.31, "a": 3.391, "b": 3.796, "c": 9.465}, "minus_measured": {"volume": 3.86, "a": 0.091, "b": 0.016, "c": 1.555}, "volume_above_measured_percent": 23.5, "magnetic_order": "ferromagnetic, undecided", "vCPU_hours": 1.1, "longest_run": "Our DFT code, RPBE relaxation (24 atoms, 192 k-points, spin-polarised, 8 steps): 47 s on 16 vCPUs (AMD EPYC)"}], "GGAs with dispersion forces": [{"method": "BEEF-vdW", "program": "VASP 6.6.1", "values": {"volume": 17.55, "a": 3.384, "b": 3.758, "c": 8.28}, "minus_measured": {"volume": 1.1, "a": 0.084, "b": -0.022, "c": 0.37}, "volume_above_measured_percent": 6.7, "magnetic_order": "ferromagnetic, undecided"}, {"method": "optB86b-vdW", "program": "VASP 6.6.1", "values": {"volume": 16.08, "a": 3.261, "b": 3.746, "c": 7.895}, "minus_measured": {"volume": -0.37, "a": -0.039, "b": -0.034, "c": -0.015}, "volume_above_measured_percent": -2.2, "magnetic_order": "antiferromagnetic, undecided"}, {"method": "optB88-vdW", "program": "VASP 6.6.1", "values": {"volume": 16.25, "a": 3.297, "b": 3.741, "c": 7.904}, "minus_measured": {"volume": -0.2, "a": -0.003, "b": -0.039, "c": -0.006}, "volume_above_measured_percent": -1.2, "magnetic_order": "antiferromagnetic, undecided"}, {"method": "PBE+D3", "program": "our DFT code", "values": {"volume": 15.39, "a": 3.198, "b": 3.863, "c": 7.476}, "minus_measured": {"volume": -1.06, "a": -0.102, "b": 0.083, "c": -0.434}, "volume_above_measured_percent": -6.4, "magnetic_order": "antiferromagnetic", "vCPU_hours": 1.8, "longest_run": "Our DFT code, PBE+D3 relaxation (6 atoms, 900 k-points, spin-polarised, 8 steps): 39 s on 16 vCPUs (Intel Xeon)"}, {"method": "rev-vdW-DF2", "program": "VASP 6.6.1", "values": {"volume": 16.13, "a": 3.267, "b": 3.746, "c": 7.909}, "minus_measured": {"volume": -0.32, "a": -0.033, "b": -0.034, "c": -0.001}, "volume_above_measured_percent": -1.9, "magnetic_order": "antiferromagnetic"}, {"method": "revPBE+D3", "program": "our DFT code", "values": {"volume": 15.76, "a": 3.268, "b": 3.725, "c": 7.766}, "minus_measured": {"volume": -0.69, "a": -0.032, "b": -0.055, "c": -0.144}, "volume_above_measured_percent": -4.2, "magnetic_order": "antiferromagnetic", "vCPU_hours": 1.4, "longest_run": "Our DFT code, revPBE+D3 single point with band energies (24 atoms, 224 k-points, bands at 192 k-points, spin-polarised): 87 s on 16 vCPUs (Intel Xeon)"}, {"method": "rVV10", "program": "VASP 6.6.1", "values": {"volume": 16.36, "a": 3.33, "b": 3.747, "c": 7.866}, "minus_measured": {"volume": -0.09, "a": 0.03, "b": -0.033, "c": -0.044}, "volume_above_measured_percent": -0.5, "magnetic_order": "antiferromagnetic, undecided"}, {"method": "vdW-DF-cx", "program": "VASP 6.6.1", "values": {"volume": 15.52, "a": 3.179, "b": 3.852, "c": 7.605}, "minus_measured": {"volume": -0.93, "a": -0.121, "b": 0.072, "c": -0.305}, "volume_above_measured_percent": -5.6, "magnetic_order": "antiferromagnetic"}, {"method": "vdW-DF2", "program": "VASP 6.6.1", "values": {"volume": 17.52, "a": 3.394, "b": 3.819, "c": 8.109}, "minus_measured": {"volume": 1.07, "a": 0.094, "b": 0.039, "c": 0.199}, "volume_above_measured_percent": 6.5, "magnetic_order": "antiferromagnetic"}, {"method": "vdW-DF3-opt2", "program": "VASP 6.6.1", "values": {"volume": 15.3, "a": 3.198, "b": 3.857, "c": 7.443}, "minus_measured": {"volume": -1.15, "a": -0.102, "b": 0.077, "c": -0.467}, "volume_above_measured_percent": -7.0, "magnetic_order": "antiferromagnetic"}], "meta-GGAs": [{"method": "LAK", "program": "VASP 6.6.1", "values": {"volume": 16.9, "a": 3.36, "b": 3.77, "c": 8.004}, "minus_measured": {"volume": 0.45, "a": 0.06, "b": -0.01, "c": 0.094}, "volume_above_measured_percent": 2.7, "magnetic_order": "antiferromagnetic"}, {"method": "MS2", "program": "VASP 6.6.1", "values": {"volume": 17.58, "a": 3.319, "b": 3.766, "c": 8.438}, "minus_measured": {"volume": 1.13, "a": 0.019, "b": -0.014, "c": 0.528}, "volume_above_measured_percent": 6.9, "magnetic_order": "antiferromagnetic"}, {"method": "revTPSS", "program": "VASP 6.6.1", "caution": "Some of these results are doubtful; see the notes after them.", "values": {"volume": 19.75, "a": 3.292, "b": 3.793, "c": 9.489}, "minus_measured": {"volume": 3.3, "a": -0.008, "b": 0.013, "c": 1.579}, "volume_above_measured_percent": 20.1, "magnetic_order": "antiferromagnetic"}, {"method": "r²SCAN", "program": "our DFT code", "values": {"volume": 16.99, "a": 3.305, "b": 3.755, "c": 8.214}, "minus_measured": {"volume": 0.54, "a": 0.005, "b": -0.025, "c": 0.304}, "volume_above_measured_percent": 3.3, "magnetic_order": "antiferromagnetic", "vCPU_hours": 0.52, "longest_run": "Our DFT code, r²SCAN single point (6 atoms, 80 k-points, spin-polarised): 23 s on 4 vCPUs (Intel Xeon)"}, {"method": "r²SCAN", "program": "VASP 6.6.1", "values": {"volume": 16.94, "a": 3.304, "b": 3.758, "c": 8.189}, "minus_measured": {"volume": 0.49, "a": 0.004, "b": -0.022, "c": 0.279}, "volume_above_measured_percent": 3.0, "magnetic_order": "antiferromagnetic"}, {"method": "r²SCAN", "program": "ABINIT 10.8.3", "values": {"volume": 17.21, "a": 3.311, "b": 3.765, "c": 8.284}, "minus_measured": {"volume": 0.76, "a": 0.011, "b": -0.015, "c": 0.374}, "volume_above_measured_percent": 4.7, "magnetic_order": "antiferromagnetic"}, {"method": "r²SCAN+D3", "program": "our DFT code", "values": {"volume": 16.24, "a": 3.291, "b": 3.746, "c": 7.903}, "minus_measured": {"volume": -0.21, "a": -0.009, "b": -0.034, "c": -0.007}, "volume_above_measured_percent": -1.3, "magnetic_order": "antiferromagnetic", "vCPU_hours": 0.49, "longest_run": "Our DFT code, r²SCAN+D3 single point (6 atoms, 480 k-points, spin-polarised): 33 s on 4 vCPUs (Intel Xeon)"}, {"method": "r²SCAN+D4", "program": "our DFT code", "values": {"volume": 16.46, "a": 3.296, "b": 3.748, "c": 7.993}, "minus_measured": {"volume": 0.01, "a": -0.004, "b": -0.032, "c": 0.083}, "volume_above_measured_percent": 0.1, "magnetic_order": "antiferromagnetic", "vCPU_hours": 0.53, "longest_run": "Our DFT code, r²SCAN+D4 single point (6 atoms, 480 k-points, spin-polarised): 34 s on 4 vCPUs (Intel Xeon)"}, {"method": "r²SCAN+rVV10", "program": "our DFT code", "values": {"volume": 16.24, "a": 3.292, "b": 3.746, "c": 7.903}, "minus_measured": {"volume": -0.21, "a": -0.008, "b": -0.034, "c": -0.007}, "volume_above_measured_percent": -1.2, "magnetic_order": "antiferromagnetic", "vCPU_hours": 0.64, "longest_run": "Our DFT code, r²SCAN+rVV10 single point (6 atoms, 480 k-points, spin-polarised): 37 s on 4 vCPUs (Intel Xeon)"}, {"method": "SCAN", "program": "VASP 6.6.1", "values": {"volume": 16.68, "a": 3.304, "b": 3.748, "c": 8.084}, "minus_measured": {"volume": 0.23, "a": 0.004, "b": -0.032, "c": 0.174}, "volume_above_measured_percent": 1.5, "magnetic_order": "antiferromagnetic"}], "functionals with a Hubbard U": [{"method": "PBE+U", "program": "our DFT code", "values": {"volume": 19.16, "a": 3.344, "b": 3.804, "c": 9.04}, "minus_measured": {"volume": 2.71, "a": 0.044, "b": 0.024, "c": 1.13}, "volume_above_measured_percent": 16.5, "magnetic_order": "antiferromagnetic", "vCPU_hours": 0.88, "longest_run": "Our DFT code, PBE+U relaxation (6 atoms, 80 k-points, spin-polarised, 8 steps): 33 s on 4 vCPUs (Intel Xeon)"}, {"method": "r²SCAN+U+rVV10", "program": "our DFT code", "values": {"volume": 16.39, "a": 3.31, "b": 3.753, "c": 7.917}, "minus_measured": {"volume": -0.06, "a": 0.01, "b": -0.027, "c": 0.007}, "volume_above_measured_percent": -0.3, "magnetic_order": "antiferromagnetic", "vCPU_hours": 0.66, "longest_run": "Our DFT code, r²SCAN+U+rVV10 single point (6 atoms, 384 k-points, spin-polarised): 31 s on 4 vCPUs (Intel Xeon)"}], "hybrid functionals": [{"method": "B3LYP", "program": "our DFT code", "caution": "Some of these results are doubtful; see the notes after them.", "values": {"volume": 26.34}, "minus_measured": {"volume": 9.89}, "volume_above_measured_percent": 60.2, "magnetic_order": "antiferromagnetic", "vCPU_hours": 4.3, "longest_run": "Our DFT code, B3LYP relaxation (12 atoms, 48 k-points, spin-polarised, 20 steps): 4.5 min on 16 vCPUs (AMD EPYC)"}, {"method": "HSE06", "program": "our DFT code", "values": {"volume": 18.54, "a": 3.303, "b": 3.758, "c": 8.96}, "minus_measured": {"volume": 2.09, "a": 0.003, "b": -0.022, "c": 1.05}, "volume_above_measured_percent": 12.7, "magnetic_order": "antiferromagnetic", "vCPU_hours": 3.4, "longest_run": "Our DFT code, HSE06 relaxation (12 atoms, 48 k-points, spin-polarised, 9 steps): 4.2 min on 16 vCPUs (Intel Xeon)"}, {"method": "HSE06+D3", "program": "our DFT code", "values": {"volume": 15.88, "a": 3.271, "b": 3.733, "c": 7.804}, "minus_measured": {"volume": -0.57, "a": -0.029, "b": -0.047, "c": -0.106}, "volume_above_measured_percent": -3.4, "magnetic_order": "antiferromagnetic", "vCPU_hours": 2.8, "longest_run": "Our DFT code, HSE06+D3 single point (12 atoms, 75 k-points, spin-polarised): 2.9 min on 16 vCPUs (Intel Xeon)"}, {"method": "HSEsol", "program": "our DFT code", "values": {"volume": 17.07, "a": 3.265, "b": 3.731, "c": 8.411}, "minus_measured": {"volume": 0.62, "a": -0.035, "b": -0.049, "c": 0.501}, "volume_above_measured_percent": 3.8, "magnetic_order": "antiferromagnetic", "vCPU_hours": 8.4, "longest_run": "Our DFT code, HSEsol relaxation (12 atoms, 48 k-points, spin-polarised, 8 steps): 17 min on 16 vCPUs (Intel Xeon)"}, {"method": "PBE0", "program": "our DFT code", "values": {"volume": 18.47, "a": 3.303, "b": 3.758, "c": 8.93}, "minus_measured": {"volume": 2.02, "a": 0.003, "b": -0.022, "c": 1.02}, "volume_above_measured_percent": 12.3, "magnetic_order": "antiferromagnetic", "vCPU_hours": 2.8, "longest_run": "Our DFT code, PBE0 relaxation (12 atoms, 48 k-points, spin-polarised, 9 steps): 1.9 min on 16 vCPUs (AMD EPYC)"}, {"method": "r²SCAN0", "program": "our DFT code", "values": {"volume": 17.0, "a": 3.306, "b": 3.744, "c": 8.238}, "minus_measured": {"volume": 0.55, "a": 0.006, "b": -0.036, "c": 0.328}, "volume_above_measured_percent": 3.4, "magnetic_order": "antiferromagnetic", "vCPU_hours": 2.5, "longest_run": "Our DFT code, r²SCAN0 single point (12 atoms, 48 k-points, spin-polarised): 2.2 min on 16 vCPUs (AMD EPYC)"}, {"method": "r²SCANh", "program": "our DFT code", "values": {"volume": 16.99, "a": 3.307, "b": 3.749, "c": 8.222}, "minus_measured": {"volume": 0.54, "a": 0.007, "b": -0.031, "c": 0.312}, "volume_above_measured_percent": 3.3, "magnetic_order": "antiferromagnetic", "vCPU_hours": 2.2, "longest_run": "Our DFT code, r²SCANh single point (12 atoms, 48 k-points, spin-polarised): 1.9 min on 16 vCPUs (AMD EPYC)"}]}, "without_a_value": [{"methods": ["AM05 in VASP"], "why": "It gave no result. The electrons did not reach self-consistency."}, {"methods": ["r²SCAN-L in VASP"], "why": "Our set-up doesn't run it."}, {"methods": ["OFR2 in VASP"], "why": "Our set-up doesn't run it."}], "notes_on_the_results": {"notes_on_several_methods": [{"methods": ["BLYP", "revPBE", "RPBE", "revTPSS", "B3LYP"], "note": "Its relaxation moved far from the starting structure, so its bonding may differ from the real crystal's."}, {"methods": ["BLYP", "revPBE", "RPBE", "revTPSS", "B3LYP"], "note": "Its layers, chains or molecules are all but unbound in this functional, so its volume probably depends on where the relaxation stopped."}]}}